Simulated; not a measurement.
{"formula": "CsGdCdSe3", "space_group": "Cmcm", "property": "cell", "units": {"volume": "Å³ per atom", "a": "Å", "b": "Å", "c": "Å"}, "notes": ["The measured volume is a single paper's, mostly at room temperature, and other papers' can differ from it by 1 or 2%.", "A calculated cell leaves out zero-point and thermal expansion, unless its method names them.", "The starting structure is a measured one from the Crystallography Open Database, with 12 atoms in the primitive cell.", "Each ground state has the lowest of a few collinear magnetic orders, which needn't be the real crystal's.", "A method without structure_from relaxed the crystal itself. Its time sums all of its runs on this crystal, with any search of magnetic orders. A method with structure_from starts from that ground state, whose runs its time leaves out, and so does one with relaxed_again_from, which then relaxes the crystal by its own method. Runs on elements and free atoms, which many crystals share, are mostly left out too. Machines differ, so like runs' times can differ severalfold. K-points are counted before symmetry."], "measured": [{"quantity": "volume", "value": 31.48, "conditions": "at 153 K", "source": "Mitchell et al., Inorganic Chemistry, 2003; COD 4313792"}, {"quantity": "a", "value": 4.278, "conditions": "at 153 K", "source": "Mitchell et al., Inorganic Chemistry, 2003; COD 4313792"}, {"quantity": "b", "value": 15.832, "conditions": "at 153 K", "source": "Mitchell et al., Inorganic Chemistry, 2003; COD 4313792"}, {"quantity": "c", "value": 11.155, "conditions": "at 153 K", "source": "Mitchell et al., Inorganic Chemistry, 2003; COD 4313792"}], "calculated": {"the local density approximation": [{"method": "LDA", "program": "our DFT code", "values": {"volume": 29.39, "a": 4.198, "b": 15.436, "c": 10.886}, "minus_measured": {"volume": -2.09, "a": -0.08, "b": -0.396, "c": -0.269}, "volume_above_measured_percent": -6.6, "magnetic_order": "antiferromagnetic", "vCPU_hours": 0.72, "longest_run": "Our DFT code, LDA single point with band energies (24 atoms, 72 k-points, bands at 68 k-points, spin-polarised): 52 s on 16 vCPUs (AMD EPYC)"}], "GGAs": [{"method": "AM05", "program": "VASP 6.6.1", "values": {"volume": 32.02, "a": 4.285, "b": 16.155, "c": 11.104}, "minus_measured": {"volume": 0.54, "a": 0.007, "b": 0.323, "c": -0.051}, "volume_above_measured_percent": 1.7, "magnetic_order": "antiferromagnetic"}, {"method": "BLYP", "program": "our DFT code", "values": {"volume": 36.04, "a": 4.444, "b": 16.804, "c": 11.585}, "minus_measured": {"volume": 4.56, "a": 0.166, "b": 0.972, "c": 0.43}, "volume_above_measured_percent": 14.5, "magnetic_order": "antiferromagnetic", "vCPU_hours": 1.3, "longest_run": "Our DFT code, BLYP single point with band energies (24 atoms, 72 k-points, bands at 54 k-points, spin-polarised): 75 s on 16 vCPUs (AMD EPYC)"}, {"method": "PBE", "program": "VASP 6.6.1", "values": {"volume": 33.42, "a": 4.348, "b": 16.348, "c": 11.286}, "minus_measured": {"volume": 1.94, "a": 0.07, "b": 0.516, "c": 0.131}, "volume_above_measured_percent": 6.2, "magnetic_order": "antiferromagnetic"}, {"method": "PBE", "program": "our DFT code", "values": {"volume": 33.38, "a": 4.343, "b": 16.337, "c": 11.289}, "minus_measured": {"volume": 1.9, "a": 0.065, "b": 0.505, "c": 0.134}, "volume_above_measured_percent": 6.0, "magnetic_order": "antiferromagnetic", "vCPU_hours": 1.0, "longest_run": "Our DFT code, PBE single point with band energies (24 atoms, 72 k-points, bands at 62 k-points, spin-polarised): 80 s on 16 vCPUs (AMD EPYC)"}, {"method": "PBEsol", "program": "our DFT code", "values": {"volume": 30.97, "a": 4.254, "b": 15.827, "c": 11.039}, "minus_measured": {"volume": -0.51, "a": -0.024, "b": -0.005, "c": -0.116}, "volume_above_measured_percent": -1.6, "magnetic_order": "antiferromagnetic", "vCPU_hours": 1.5, "longest_run": "Our DFT code, PBEsol single point with band energies (24 atoms, 72 k-points, bands at 50 k-points, spin-polarised): 2.8 min on 16 vCPUs (Intel Xeon)"}, {"method": "PBEsol", "program": "VASP 6.6.1", "values": {"volume": 31.0, "a": 4.258, "b": 15.824, "c": 11.041}, "minus_measured": {"volume": -0.48, "a": -0.02, "b": -0.008, "c": -0.114}, "volume_above_measured_percent": -1.5, "magnetic_order": "antiferromagnetic"}, {"method": "revPBE", "program": "our DFT code", "values": {"volume": 35.22, "a": 4.398, "b": 16.79, "c": 11.446}, "minus_measured": {"volume": 3.74, "a": 0.12, "b": 0.958, "c": 0.291}, "volume_above_measured_percent": 11.9, "magnetic_order": "antiferromagnetic", "vCPU_hours": 1.6, "longest_run": "Our DFT code, revPBE relaxation (24 atoms, 72 k-points, spin-polarised, 2 steps): 2.3 min on 16 vCPUs (Intel Xeon)"}, {"method": "RPBE", "program": "our DFT code", "values": {"volume": 35.76, "a": 4.417, "b": 16.9, "c": 11.498}, "minus_measured": {"volume": 4.28, "a": 0.139, "b": 1.068, "c": 0.343}, "volume_above_measured_percent": 13.6, "magnetic_order": "antiferromagnetic", "vCPU_hours": 2.0, "longest_run": "Our DFT code, RPBE single point with band energies (24 atoms, 72 k-points, bands at 54 k-points, spin-polarised): 2.7 min on 16 vCPUs (Intel Xeon)"}], "GGAs with dispersion forces": [{"method": "BEEF-vdW", "program": "VASP 6.6.1", "values": {"volume": 34.11, "a": 4.382, "b": 16.402, "c": 11.39}, "minus_measured": {"volume": 2.63, "a": 0.104, "b": 0.57, "c": 0.235}, "volume_above_measured_percent": 8.4, "magnetic_order": "antiferromagnetic"}, {"method": "optB86b-vdW", "program": "VASP 6.6.1", "values": {"volume": 31.36, "a": 4.285, "b": 15.783, "c": 11.129}, "minus_measured": {"volume": -0.12, "a": 0.007, "b": -0.049, "c": -0.026}, "volume_above_measured_percent": -0.4, "magnetic_order": "antiferromagnetic"}, {"method": "optB88-vdW", "program": "VASP 6.6.1", "values": {"volume": 31.91, "a": 4.312, "b": 15.841, "c": 11.209}, "minus_measured": {"volume": 0.43, "a": 0.034, "b": 0.009, "c": 0.054}, "volume_above_measured_percent": 1.4, "magnetic_order": "antiferromagnetic"}, {"method": "PBE+D3", "program": "our DFT code", "values": {"volume": 31.22, "a": 4.265, "b": 15.829, "c": 11.097}, "minus_measured": {"volume": -0.26, "a": -0.013, "b": -0.003, "c": -0.058}, "volume_above_measured_percent": -0.8, "magnetic_order": "antiferromagnetic", "vCPU_hours": 1.2, "longest_run": "Our DFT code, PBE+D3 single point (24 atoms, 72 k-points, spin-polarised): 69 s on 16 vCPUs (Intel Xeon)"}, {"method": "rev-vdW-DF2", "program": "VASP 6.6.1", "values": {"volume": 31.51, "a": 4.291, "b": 15.808, "c": 11.146}, "minus_measured": {"volume": 0.03, "a": 0.013, "b": -0.024, "c": -0.009}, "volume_above_measured_percent": 0.1, "magnetic_order": "antiferromagnetic"}, {"method": "revPBE+D3", "program": "our DFT code", "values": {"volume": 31.09, "a": 4.242, "b": 15.887, "c": 11.071}, "minus_measured": {"volume": -0.39, "a": -0.036, "b": 0.055, "c": -0.084}, "volume_above_measured_percent": -1.2, "magnetic_order": "antiferromagnetic", "vCPU_hours": 0.81, "longest_run": "Our DFT code, revPBE+D3 single point with band energies (24 atoms, 72 k-points, bands at 50 k-points, spin-polarised): 49 s on 16 vCPUs (AMD EPYC)"}, {"method": "rVV10", "program": "VASP 6.6.1", "values": {"volume": 32.27, "a": 4.342, "b": 15.809, "c": 11.284}, "minus_measured": {"volume": 0.79, "a": 0.064, "b": -0.023, "c": 0.129}, "volume_above_measured_percent": 2.5, "magnetic_order": "antiferromagnetic"}, {"method": "vdW-DF-cx", "program": "VASP 6.6.1", "values": {"volume": 30.98, "a": 4.263, "b": 15.757, "c": 11.069}, "minus_measured": {"volume": -0.5, "a": -0.015, "b": -0.075, "c": -0.086}, "volume_above_measured_percent": -1.6, "magnetic_order": "antiferromagnetic"}, {"method": "vdW-DF2", "program": "VASP 6.6.1", "values": {"volume": 35.06, "a": 4.449, "b": 16.315, "c": 11.591}, "minus_measured": {"volume": 3.58, "a": 0.171, "b": 0.483, "c": 0.436}, "volume_above_measured_percent": 11.4, "magnetic_order": "antiferromagnetic"}, {"method": "vdW-DF3-opt2", "program": "VASP 6.6.1", "values": {"volume": 31.19, "a": 4.281, "b": 15.731, "c": 11.115}, "minus_measured": {"volume": -0.29, "a": 0.003, "b": -0.101, "c": -0.04}, "volume_above_measured_percent": -0.9, "magnetic_order": "antiferromagnetic"}], "meta-GGAs": [{"method": "LAK", "program": "VASP 6.6.1", "values": {"volume": 33.57, "a": 4.376, "b": 16.139, "c": 11.406}, "minus_measured": {"volume": 2.09, "a": 0.098, "b": 0.307, "c": 0.251}, "volume_above_measured_percent": 6.6, "magnetic_order": "antiferromagnetic"}, {"method": "r²SCAN", "program": "our DFT code", "values": {"volume": 32.55, "a": 4.314, "b": 16.11, "c": 11.242}, "minus_measured": {"volume": 1.07, "a": 0.036, "b": 0.278, "c": 0.087}, "volume_above_measured_percent": 3.4, "magnetic_order": "antiferromagnetic", "vCPU_hours": 1.7, "longest_run": "Our DFT code, r²SCAN single point with band energies (24 atoms, 72 k-points, bands at 62 k-points, spin-polarised): 95 s on 16 vCPUs (AMD EPYC)"}, {"method": "r²SCAN", "program": "VASP 6.6.1", "values": {"volume": 32.54, "a": 4.314, "b": 16.108, "c": 11.238}, "minus_measured": {"volume": 1.06, "a": 0.036, "b": 0.276, "c": 0.083}, "volume_above_measured_percent": 3.4, "magnetic_order": "antiferromagnetic"}, {"method": "r²SCAN+D3", "program": "our DFT code", "values": {"volume": 31.55, "a": 4.282, "b": 15.844, "c": 11.163}, "minus_measured": {"volume": 0.07, "a": 0.004, "b": 0.012, "c": 0.008}, "volume_above_measured_percent": 0.2, "magnetic_order": "antiferromagnetic", "vCPU_hours": 1.3, "longest_run": "Our DFT code, r²SCAN+D3 single point with band energies (24 atoms, 72 k-points, bands at 50 k-points, spin-polarised): 69 s on 16 vCPUs (AMD EPYC)"}, {"method": "r²SCAN+D4", "program": "our DFT code", "values": {"volume": 31.95, "a": 4.295, "b": 15.952, "c": 11.194}, "minus_measured": {"volume": 0.47, "a": 0.017, "b": 0.12, "c": 0.039}, "volume_above_measured_percent": 1.5, "magnetic_order": "antiferromagnetic", "vCPU_hours": 2.4, "longest_run": "Our DFT code, r²SCAN+D4 single point with band energies (24 atoms, 72 k-points, bands at 62 k-points, spin-polarised): 4.2 min on 16 vCPUs (Intel Xeon)"}, {"method": "r²SCAN+rVV10", "program": "our DFT code", "values": {"volume": 31.43, "a": 4.281, "b": 15.797, "c": 11.156}, "minus_measured": {"volume": -0.05, "a": 0.003, "b": -0.035, "c": 0.001}, "volume_above_measured_percent": -0.1, "magnetic_order": "antiferromagnetic", "vCPU_hours": 1.8, "longest_run": "Our DFT code, r²SCAN+rVV10 single point with band energies (24 atoms, 72 k-points, bands at 29 k-points, spin-polarised): 1.7 min on 16 vCPUs (Intel Xeon)"}], "hybrid functionals": [{"method": "B3LYP", "program": "our DFT code", "values": {"volume": 35.0, "a": 4.4, "b": 16.596, "c": 11.502}, "minus_measured": {"volume": 3.52, "a": 0.122, "b": 0.764, "c": 0.347}, "volume_above_measured_percent": 11.2, "magnetic_order": "antiferromagnetic", "vCPU_hours": 8.6, "longest_run": "Our DFT code, B3LYP single point (24 atoms, 8 k-points, spin-polarised): 6.4 min on 32 vCPUs (Intel Xeon)"}, {"method": "HSE06", "program": "our DFT code", "values": {"volume": 32.96, "a": 4.326, "b": 16.211, "c": 11.28}, "minus_measured": {"volume": 1.48, "a": 0.048, "b": 0.379, "c": 0.125}, "volume_above_measured_percent": 4.7, "magnetic_order": "antiferromagnetic", "vCPU_hours": 8.0, "longest_run": "Our DFT code, HSE06 single point (24 atoms, 8 k-points, spin-polarised): 4.9 min on 32 vCPUs (AMD EPYC)"}, {"method": "HSE06+D3", "program": "our DFT code", "values": {"volume": 30.1, "a": 4.235, "b": 15.449, "c": 11.04}, "minus_measured": {"volume": -1.38, "a": -0.043, "b": -0.383, "c": -0.115}, "volume_above_measured_percent": -4.4, "magnetic_order": "antiferromagnetic", "vCPU_hours": 15, "longest_run": "Our DFT code, HSE06+D3 single point (24 atoms, 8 k-points, spin-polarised): 16 min on 32 vCPUs (AMD EPYC)"}, {"method": "HSEsol", "program": "our DFT code", "values": {"volume": 31.3, "a": 4.268, "b": 15.836, "c": 11.113}, "minus_measured": {"volume": -0.18, "a": -0.01, "b": 0.004, "c": -0.042}, "volume_above_measured_percent": -0.6, "magnetic_order": "antiferromagnetic", "vCPU_hours": 32, "longest_run": "Our DFT code, HSEsol relaxation (24 atoms, 8 k-points, spin-polarised, 6 steps): 21 min on 32 vCPUs (AMD EPYC)"}, {"method": "PBE0", "program": "our DFT code", "values": {"volume": 32.87, "a": 4.324, "b": 16.183, "c": 11.275}, "minus_measured": {"volume": 1.39, "a": 0.046, "b": 0.351, "c": 0.12}, "volume_above_measured_percent": 4.4, "magnetic_order": "antiferromagnetic", "vCPU_hours": 13, "longest_run": "Our DFT code, PBE0 single point (24 atoms, 8 k-points, spin-polarised): 13 min on 32 vCPUs (Intel Xeon)"}, {"method": "r²SCAN0", "program": "our DFT code", "values": {"volume": 32.48, "a": 4.311, "b": 16.055, "c": 11.26}, "minus_measured": {"volume": 1.0, "a": 0.033, "b": 0.223, "c": 0.105}, "volume_above_measured_percent": 3.2, "magnetic_order": "antiferromagnetic", "vCPU_hours": 10, "longest_run": "Our DFT code, r²SCAN0 single point (24 atoms, 8 k-points, spin-polarised): 5.6 min on 32 vCPUs (AMD EPYC)"}, {"method": "r²SCANh", "program": "our DFT code", "values": {"volume": 32.53, "a": 4.314, "b": 16.075, "c": 11.26}, "minus_measured": {"volume": 1.05, "a": 0.036, "b": 0.243, "c": 0.105}, "volume_above_measured_percent": 3.3, "magnetic_order": "antiferromagnetic", "vCPU_hours": 9.8, "longest_run": "Our DFT code, r²SCANh single point (24 atoms, 8 k-points, spin-polarised): 4.8 min on 32 vCPUs (AMD EPYC)"}]}, "without_a_value": [{"methods": ["r²SCAN in ABINIT"], "why": "It gave no result. The electrons did not reach self-consistency."}, {"methods": ["SCAN in VASP"], "why": "Our set-up doesn't run it."}, {"methods": ["revTPSS in VASP"], "why": "Our set-up doesn't run it."}, {"methods": ["MS2 in VASP"], "why": "Our set-up doesn't run it."}, {"methods": ["r²SCAN-L in VASP"], "why": "Our set-up doesn't run it."}, {"methods": ["OFR2 in VASP"], "why": "Our set-up doesn't run it."}]}